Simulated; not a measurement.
{"formula": "BaTiO3", "space_group": "P4mm", "property": "formation and cohesive energy", "units": {"formation energy": "eV per atom", "cohesive energy": "eV per atom"}, "notes": ["A measured enthalpy of formation is usually for about 298 K, and from the elements in their standard states. It includes zero-point motion and the heat that the compound and its elements take up from 0 K, which a calculated formation energy leaves out.", "The measured volume is a single paper's, mostly at room temperature, and other papers' can differ from it by 1 or 2%.", "The starting structure is a measured one from the Crystallography Open Database, with 5 atoms in the primitive cell.", "A method without structure_from relaxed the crystal itself. Its time sums all of its runs on this crystal, with any search of magnetic orders. A method with structure_from starts from that ground state, whose runs its time leaves out, and so does one with relaxed_again_from, which then relaxes the crystal by its own method. Runs on elements and free atoms, which many crystals share, are mostly left out too. Machines differ, so like runs' times can differ severalfold. K-points are counted before symmetry."], "measured": [{"quantity": "enthalpy of formation", "value": -3.441, "conditions": "at room temperature, taken here to be of the form with space group P4mm", "source": "quoted by Friedrich et al., arXiv:1811.08952, 2018"}, {"quantity": "cohesive energy", "value": 6.35, "conditions": "as an enthalpy, which we made from the first enthalpy of formation above and the elements' measured enthalpies of atomisation at 298 K", "source": "for the elements, McBride et al., NASA Glenn Coefficients for Calculating Thermodynamic Properties of Individual Species, 2002; Cox et al., CODATA Key Values for Thermodynamics, 1989", "remark": "Vibrations, and the free atoms' spin–orbit coupling, usually put such a value below the cohesive energy that is calculated without them, most of all with light or with heavy elements."}], "calculated": {"the local density approximation": [{"method": "LDA", "program": "our DFT code", "notes": ["Its PAW files were made for PBE, and in tests two programs' LDA formation energies typically differed by 0.01 eV per atom, and by 0.02 in oxides."], "values": {"formation energy": -3.506}, "minus_measured": {"formation energy": -0.065}, "volume_above_measured_percent": -4.3, "vCPU_hours": 0.038, "longest_run": "Our DFT code, LDA relaxation (5 atoms, 588 k-points, 8 steps): 14 s on 4 vCPUs (AMD EPYC)"}], "GGAs": [{"method": "BLYP", "program": "our DFT code", "values": {"formation energy": -3.211}, "minus_measured": {"formation energy": 0.23}, "volume_above_measured_percent": 12.4, "vCPU_hours": 0.044, "longest_run": "Our DFT code, BLYP relaxation (5 atoms, 128 k-points, 17 steps): 27 s on 4 vCPUs (Intel Xeon)"}, {"method": "PBE", "program": "VASP 6.6.1", "values": {"formation energy": -3.104}, "minus_measured": {"formation energy": 0.337}, "volume_above_measured_percent": 4.1}, {"method": "PBE", "program": "our DFT code", "values": {"formation energy": -3.1}, "minus_measured": {"formation energy": 0.341}, "volume_above_measured_percent": 4.2, "vCPU_hours": 0.017, "longest_run": "Our DFT code, PBE relaxation (5 atoms, 128 k-points, 9 steps): 7 s on 4 vCPUs (AMD EPYC)"}, {"method": "PBEsol", "program": "our DFT code", "values": {"formation energy": -3.221}, "minus_measured": {"formation energy": 0.22}, "volume_above_measured_percent": -1.2, "vCPU_hours": 0.04, "longest_run": "Our DFT code, PBEsol relaxation (5 atoms, 588 k-points, 6 steps): 11 s on 4 vCPUs (AMD EPYC)"}, {"method": "PBEsol", "program": "VASP 6.6.1", "values": {"formation energy": -3.229}, "minus_measured": {"formation energy": 0.212}, "volume_above_measured_percent": -1.1}, {"method": "revPBE", "program": "our DFT code", "values": {"formation energy": -2.928}, "minus_measured": {"formation energy": 0.513}, "volume_above_measured_percent": 8.1, "vCPU_hours": 0.031, "longest_run": "Our DFT code, revPBE relaxation (5 atoms, 128 k-points, 10 steps): 16 s on 4 vCPUs (Intel Xeon)"}, {"method": "RPBE", "program": "our DFT code", "values": {"formation energy": -2.909}, "minus_measured": {"formation energy": 0.532}, "volume_above_measured_percent": 10.3, "vCPU_hours": 0.029, "longest_run": "Our DFT code, RPBE relaxation (5 atoms, 128 k-points, 14 steps): 11 s on 4 vCPUs (AMD EPYC)"}], "GGAs with dispersion forces": [{"method": "BEEF-vdW", "program": "VASP 6.6.1", "values": {"formation energy": -3.152}, "minus_measured": {"formation energy": 0.289}, "volume_above_measured_percent": 5.9}, {"method": "optB86b-vdW", "program": "VASP 6.6.1", "values": {"formation energy": -3.359}, "minus_measured": {"formation energy": 0.082}, "volume_above_measured_percent": 0.6}, {"method": "optB88-vdW", "program": "VASP 6.6.1", "values": {"formation energy": -3.438}, "minus_measured": {"formation energy": 0.003}, "volume_above_measured_percent": 1.9}, {"method": "PBE+D3", "program": "our DFT code", "values": {"formation energy": -3.19}, "minus_measured": {"formation energy": 0.251}, "volume_above_measured_percent": 0.9, "vCPU_hours": 0.028, "longest_run": "Our DFT code, PBE+D3 relaxation (5 atoms, 588 k-points, 4 steps): 8 s on 4 vCPUs (AMD EPYC)"}, {"method": "rev-vdW-DF2", "program": "VASP 6.6.1", "values": {"formation energy": -3.338}, "minus_measured": {"formation energy": 0.103}, "volume_above_measured_percent": 0.9}, {"method": "revPBE+D3", "program": "our DFT code", "values": {"formation energy": -3.091}, "minus_measured": {"formation energy": 0.35}, "volume_above_measured_percent": 1.0, "vCPU_hours": 0.03, "longest_run": "Our DFT code, revPBE+D3 relaxation (5 atoms, 588 k-points, 4 steps): 12 s on 4 vCPUs (Intel Xeon)"}, {"method": "rVV10", "program": "VASP 6.6.1", "values": {"formation energy": -3.352}, "minus_measured": {"formation energy": 0.089}, "volume_above_measured_percent": 4.1}, {"method": "vdW-DF-cx", "program": "VASP 6.6.1", "values": {"formation energy": -3.312}, "minus_measured": {"formation energy": 0.129}, "volume_above_measured_percent": -0.7}, {"method": "vdW-DF2", "program": "VASP 6.6.1", "values": {"formation energy": -3.444}, "minus_measured": {"formation energy": -0.003}, "volume_above_measured_percent": 10.8}, {"method": "vdW-DF3-opt2", "program": "VASP 6.6.1", "values": {"formation energy": -3.377}, "minus_measured": {"formation energy": 0.064}, "volume_above_measured_percent": 0.3}], "meta-GGAs": [{"method": "LAK", "program": "VASP 6.6.1", "notes": ["Its formation energy is from bcc Ba (space group Im-3m), ω-Ti (space group P6/mmm, ferrimagnetic in LAK, unlike the real metal; LAK puts this form 16 meV per atom lower than hcp Ti) and O₂ molecules."], "values": {"formation energy": -3.405}, "minus_measured": {"formation energy": 0.036}, "volume_above_measured_percent": 5.0}, {"method": "MS2", "program": "VASP 6.6.1", "values": {"formation energy": -3.257}, "minus_measured": {"formation energy": 0.184}, "volume_above_measured_percent": 0.2}, {"method": "revTPSS", "program": "VASP 6.6.1", "notes": ["In our tests this functional took one or more elements, which it isn't run on, to energies that seem too low by over 0.1 eV per atom. A compound could do the same."], "values": {"formation energy": -3.194}, "minus_measured": {"formation energy": 0.247}, "volume_above_measured_percent": 0.5}, {"method": "r²SCAN", "program": "our DFT code", "notes": ["Its formation energy is from bcc Ba (space group Im-3m), ω-Ti (space group P6/mmm, lower in r²SCAN than its usual form) and O₂ molecules."], "values": {"formation energy": -3.406, "cohesive energy": 6.46}, "minus_measured": {"formation energy": 0.035, "cohesive energy": 0.11}, "volume_above_measured_percent": 1.3, "vCPU_hours": 0.032, "longest_run": "Our DFT code, r²SCAN relaxation (5 atoms, 128 k-points, 8 steps): 11 s on 4 vCPUs (Intel Xeon)"}, {"method": "r²SCAN", "program": "VASP 6.6.1", "notes": ["Its formation energy is from bcc Ba (space group Im-3m), ω-Ti (space group P6/mmm, lower in r²SCAN than its usual form) and O₂ molecules."], "values": {"formation energy": -3.418, "cohesive energy": 6.44}, "minus_measured": {"formation energy": 0.023, "cohesive energy": 0.09}, "volume_above_measured_percent": 1.4}, {"method": "r²SCAN", "program": "ABINIT 10.8.3", "notes": ["Its formation energy is from bcc Ba (space group Im-3m), ω-Ti (space group P6/mmm, lower in r²SCAN than its usual form) and O₂ molecules.", "With this program's PAW files, the formation energies of some oxides, nitrides and fluorides lay 0.04 to 0.07 eV per atom from another program's in tests."], "values": {"formation energy": -3.369}, "minus_measured": {"formation energy": 0.072}, "volume_above_measured_percent": 2.4}, {"method": "r²SCAN+D3", "program": "our DFT code", "values": {"formation energy": -3.455}, "minus_measured": {"formation energy": -0.014}, "volume_above_measured_percent": 0.0, "vCPU_hours": 0.047, "longest_run": "Our DFT code, r²SCAN+D3 relaxation (5 atoms, 588 k-points, 4 steps): 13 s on 4 vCPUs (AMD EPYC)"}, {"method": "r²SCAN+D4", "program": "our DFT code", "values": {"formation energy": -3.463}, "minus_measured": {"formation energy": -0.022}, "volume_above_measured_percent": 0.5, "vCPU_hours": 0.059, "longest_run": "Our DFT code, r²SCAN+D4 relaxation (5 atoms, 588 k-points, 4 steps): 24 s on 4 vCPUs (Intel Xeon)"}, {"method": "r²SCAN+rVV10", "program": "our DFT code", "values": {"formation energy": -3.488, "cohesive energy": 6.63}, "minus_measured": {"formation energy": -0.047, "cohesive energy": 0.28}, "volume_above_measured_percent": -0.1, "vCPU_hours": 0.12, "longest_run": "Our DFT code, r²SCAN+rVV10 relaxation (5 atoms, 128 k-points, 10 steps): 37 s on 4 vCPUs (Intel Xeon)", "notes_on_the_results": {"notes": ["Its formation energy is from bcc Ba (space group Im-3m), ω-Ti (space group P6/mmm, lower in r²SCAN+rVV10 than its usual form) and O₂ molecules."]}}, {"method": "SCAN", "program": "VASP 6.6.1", "notes": ["Its formation energy is from bcc Ba (space group Im-3m), ω-Ti (space group P6/mmm, ferrimagnetic in SCAN, unlike the real metal; SCAN puts this form 27 meV per atom lower than hcp Ti) and O₂ molecules."], "values": {"formation energy": -3.45}, "minus_measured": {"formation energy": -0.009}, "volume_above_measured_percent": 1.1}], "hybrid functionals": [{"method": "B3LYP", "program": "our DFT code", "values": {}, "minus_measured": {}, "volume_above_measured_percent": 6.3, "vCPU_hours": 0.15, "longest_run": "Our DFT code, r²SCAN relaxation (5 atoms, 128 k-points, 6 steps): 14 s on 4 vCPUs (Intel Xeon)"}, {"method": "HSE06", "program": "our DFT code", "values": {"formation energy": -3.225}, "minus_measured": {"formation energy": 0.216}, "volume_above_measured_percent": 0.8, "vCPU_hours": 0.72, "longest_run": "Our DFT code, HSE06 relaxation (5 atoms, 5×5×5 k-mesh, 8 steps): 2.3 min on 16 vCPUs (AMD EPYC)", "notes_on_the_results": {"notes": ["Its formation energy is from bcc Ba (space group Im-3m), ω-Ti (space group P6/mmm, ferrimagnetic in the lowest state that our search found in HSE06, unlike the real metal; HSE06 puts this form 38 meV per atom lower than hcp Ti) and O₂ molecules."]}}, {"method": "HSE06", "program": "VASP 6.6.1", "values": {"formation energy": -3.229}, "minus_measured": {"formation energy": 0.212}, "volume_above_measured_percent": 0.9, "notes_on_the_results": {"notes": ["Its formation energy is from bcc Ba (space group Im-3m), ω-Ti (space group P6/mmm, antiferromagnetic in the lowest state that our search found in HSE06, unlike the real metal; HSE06 puts this form 54 meV per atom lower than hcp Ti) and O₂ molecules."]}}, {"method": "HSE06+D3", "program": "our DFT code", "values": {"formation energy": -3.349}, "minus_measured": {"formation energy": 0.092}, "volume_above_measured_percent": -3.3, "vCPU_hours": 0.51, "longest_run": "Our DFT code, HSE06+D3 relaxation (5 atoms, 5×5×5 k-mesh, 7 steps): 57 s on 16 vCPUs (AMD EPYC)", "notes_on_the_results": {"notes": ["Its formation energy is from bcc Ba (space group Im-3m), ω-Ti (space group P6/mmm, ferrimagnetic in the lowest state that our search found in HSE06+D3, unlike the real metal; HSE06+D3 puts this form 37 meV per atom lower than hcp Ti) and O₂ molecules."]}}, {"method": "HSEsol", "program": "our DFT code", "values": {"formation energy": -3.346}, "minus_measured": {"formation energy": 0.095}, "volume_above_measured_percent": -2.8, "vCPU_hours": 0.52, "longest_run": "Our DFT code, HSEsol relaxation (5 atoms, 5×5×5 k-mesh, 10 steps): 79 s on 16 vCPUs (AMD EPYC)", "notes_on_the_results": {"notes": ["Its formation energy is from bcc Ba (space group Im-3m), ω-Ti (space group P6/mmm, ferrimagnetic in the lowest state that our search found in HSEsol, unlike the real metal; HSEsol puts this form 27 meV per atom lower than hcp Ti) and O₂ molecules."]}}, {"method": "PBE0", "program": "our DFT code", "values": {}, "minus_measured": {}, "volume_above_measured_percent": 0.6, "vCPU_hours": 0.2, "longest_run": "Our DFT code, PBE0 relaxation (5 atoms, 5×5×5 k-mesh, 5 steps): 28 s on 16 vCPUs (AMD EPYC)"}, {"method": "r²SCAN0", "program": "our DFT code", "values": {}, "minus_measured": {}, "volume_above_measured_percent": -0.6, "vCPU_hours": 0.32, "longest_run": "Our DFT code, r²SCAN0 relaxation (5 atoms, 5×5×5 k-mesh, 8 steps): 46 s on 16 vCPUs (AMD EPYC)"}, {"method": "r²SCANh", "program": "our DFT code", "values": {}, "minus_measured": {}, "volume_above_measured_percent": 0.7, "vCPU_hours": 0.12, "longest_run": "Our DFT code, r²SCAN relaxation (5 atoms, 128 k-points, 6 steps): 14 s on 4 vCPUs (Intel Xeon)"}]}, "without_a_value": [{"methods": ["AM05 in VASP"], "why": "It ran, and gave no value of this that we count. Its report says: Elemental O couldn't be calculated in AM05, so there is no formation energy."}, {"methods": ["r²SCAN-L in VASP"], "why": "Our set-up doesn't run it."}, {"methods": ["OFR2 in VASP"], "why": "Our set-up doesn't run it."}]}